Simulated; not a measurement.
{"formula": "AgGaTe2", "space_group": "I-42d", "property": "thermal conductivity of the lattice", "units": {"thermal conductivity of the lattice": "W/(m K)"}, "notes": ["Defects scatter too, so a real sample's value tends to lie below a perfect crystal's.", "The starting structure is a measured one from the Crystallography Open Database, with 8 atoms in the primitive cell.", "A method without structure_from relaxed the crystal itself. Its time sums all of its runs on this crystal, with any search of magnetic orders. A method with structure_from starts from that ground state, whose runs its time leaves out, and so does one with relaxed_again_from, which then relaxes the crystal by its own method. Runs on elements and free atoms, which many crystals share, are mostly left out too. Machines differ, so like runs' times can differ severalfold. K-points are counted before symmetry."], "measured": [{"quantity": "thermal conductivity of the lattice", "value": 1.94, "conditions": "at room temperature, by the laser flash method, on a dense polycrystal", "source": "Charoenphakdee et al., Materials Transactions, 2009"}], "calculated": {"other methods": [{"method": "Slack's formula on r²SCAN's elastic constants, at 300 K", "program": "dft", "structure_from": "r²SCAN", "calculation": "Christoffel's equation for sound", "qualified_as": {"thermal conductivity of the lattice": "a mean over directions"}, "notes": ["This is Slack's formula, with a Grüneisen parameter that is only guessed from Poisson's ratio. No scattering of phonons was calculated, and it is often over twofold off."], "values": {"thermal conductivity of the lattice": 1.4}, "minus_measured": {"thermal conductivity of the lattice": -0.54}, "vCPU_hours": 0.72, "longest_run": "r²SCAN relaxation in a fixed cell for the elastic constants (8 atoms, 200 k-points, 5 steps): 46 s on 16 vCPUs (AMD EPYC)"}]}}